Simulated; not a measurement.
{"formula": "Al2O3", "space_group": "R-3c", "property": "slope of the gap with temperature", "units": {"slope of the gap with temperature": "meV/K"}, "notes": ["The starting structure is a measured one from the Crystallography Open Database, with 10 atoms in the primitive cell.", "A method without structure_from relaxed the crystal itself. Its time sums all of its runs on this crystal, with any search of magnetic orders. A method with structure_from starts from that ground state, whose runs its time leaves out, and so does one with relaxed_again_from, which then relaxes the crystal by its own method. Runs on elements and free atoms, which many crystals share, are mostly left out too. Machines differ, so like runs' times can differ severalfold. K-points are counted before symmetry."], "measured": [{"quantity": "slope of the gap with temperature", "value": -0.85, "conditions": "from 293 to 1,700 K, by vacuum ultraviolet spectroscopy", "source": "French et al., Journal of the American Ceramic Society, 1994"}], "calculated": {"with the shift by vibrations": [{"method": "r²SCAN's harmonic phonons, and in part a learned potential's expansion of a structure that it relaxed and DFT didn't", "program": "VASP 6.6.1; our DFT code; the learned potential PET-OMAD; the learned potential PET-MAD", "structure_from": "r²SCAN", "calculation": "the gap with temperature", "caution": "Some of these results are doubtful; see the notes after them.", "values": {"slope of the gap with temperature": -0.78}, "minus_measured": {"slope of the gap with temperature": 0.07}, "vCPU_hours": 11, "longest_run": "VASP, r²SCAN Allen–Heine–Cardona gap renormalisation with its ground state, relaxation and finite-displacement supercells (80 atoms, 1 k-point, 20×20×20 interpolated q-mesh of the 10-atom cell): 20 min on 32 vCPUs (AMD EPYC)", "notes_on_the_results": {"notes": ["A hole couples so strongly that it may well trap itself, which this theory leaves out."]}}]}}